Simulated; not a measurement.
{"formula": "NaAsSe2", "space_group": "Pbca", "property": "cell", "units": {"volume": "Å³ per atom", "a": "Å", "b": "Å", "c": "Å"}, "notes": ["The measured volume is a single paper's, mostly at room temperature, and other papers' can differ from it by 1 or 2%.", "A calculated cell leaves out zero-point and thermal expansion, unless its method names them.", "The starting structure is a measured one from the Crystallography Open Database, with 64 atoms in the primitive cell.", "A method without structure_from relaxed the crystal itself. Its time sums all of its runs on this crystal, with any search of magnetic orders. A method with structure_from starts from that ground state, whose runs its time leaves out, and so does one with relaxed_again_from, which then relaxes the crystal by its own method. Runs on elements and free atoms, which many crystals share, are mostly left out too. Machines differ, so like runs' times can differ severalfold. K-points are counted before symmetry."], "measured": [{"quantity": "volume", "value": 26.13, "conditions": "at an unlisted temperature", "source": "Eisenmann and Schäfer, Zeitschrift für anorganische und allgemeine Chemie 456, 87, 1979; COD 1527333"}, {"quantity": "a", "value": 5.83, "conditions": "at an unlisted temperature", "source": "Eisenmann and Schäfer, Zeitschrift für anorganische und allgemeine Chemie 456, 87, 1979; COD 1527333"}, {"quantity": "b", "value": 24.27, "conditions": "at an unlisted temperature", "source": "Eisenmann and Schäfer, Zeitschrift für anorganische und allgemeine Chemie 456, 87, 1979; COD 1527333"}, {"quantity": "c", "value": 11.82, "conditions": "at an unlisted temperature", "source": "Eisenmann and Schäfer, Zeitschrift für anorganische und allgemeine Chemie 456, 87, 1979; COD 1527333"}], "calculated": {"the local density approximation": [{"method": "LDA", "program": "our DFT code", "values": {"volume": 23.82, "a": 5.661, "b": 23.422, "c": 11.496}, "minus_measured": {"volume": -2.31, "a": -0.169, "b": -0.848, "c": -0.324}, "volume_above_measured_percent": -8.9, "vCPU_hours": 1.6, "longest_run": "Our DFT code, LDA single point with band energies (64 atoms, 16 k-points, bands at 33 k-points): 78 s on 16 vCPUs (AMD EPYC)"}], "GGAs": [{"method": "AM05", "program": "VASP 6.6.1", "values": {"volume": 27.22, "a": 5.825, "b": 24.872, "c": 12.025}, "minus_measured": {"volume": 1.09, "a": -0.005, "b": 0.602, "c": 0.205}, "volume_above_measured_percent": 4.2}, {"method": "BLYP", "program": "our DFT code", "values": {"volume": 30.77, "a": 6.099, "b": 25.981, "c": 12.428}, "minus_measured": {"volume": 4.64, "a": 0.269, "b": 1.711, "c": 0.608}, "volume_above_measured_percent": 17.7, "vCPU_hours": 2.4, "longest_run": "Our DFT code, BLYP single point (64 atoms, 30 k-points): 2.6 min on 16 vCPUs (Intel Xeon)"}, {"method": "PBE", "program": "VASP 6.6.1", "values": {"volume": 28.03, "a": 5.913, "b": 25.015, "c": 12.126}, "minus_measured": {"volume": 1.9, "a": 0.083, "b": 0.745, "c": 0.306}, "volume_above_measured_percent": 7.2}, {"method": "PBE", "program": "our DFT code", "values": {"volume": 27.98, "a": 5.894, "b": 25.055, "c": 12.124}, "minus_measured": {"volume": 1.85, "a": 0.064, "b": 0.785, "c": 0.304}, "volume_above_measured_percent": 7.1, "vCPU_hours": 2.2, "longest_run": "Our DFT code, PBE single point with band energies (64 atoms, 8 k-points, bands at 31 k-points): 2.3 min on 16 vCPUs (Intel Xeon)"}, {"method": "PBEsol", "program": "our DFT code", "values": {"volume": 25.55, "a": 5.742, "b": 24.208, "c": 11.761}, "minus_measured": {"volume": -0.58, "a": -0.088, "b": -0.062, "c": -0.059}, "volume_above_measured_percent": -2.2, "vCPU_hours": 2.5, "longest_run": "Our DFT code, PBEsol single point with band energies (64 atoms, 8 k-points, bands at 33 k-points): 2.3 min on 16 vCPUs (Intel Xeon)"}, {"method": "PBEsol", "program": "VASP 6.6.1", "values": {"volume": 25.58, "a": 5.744, "b": 24.226, "c": 11.762}, "minus_measured": {"volume": -0.55, "a": -0.086, "b": -0.044, "c": -0.058}, "volume_above_measured_percent": -2.1}, {"method": "revPBE", "program": "our DFT code", "values": {"volume": 30.67, "a": 6.031, "b": 26.074, "c": 12.484}, "minus_measured": {"volume": 4.54, "a": 0.201, "b": 1.804, "c": 0.664}, "volume_above_measured_percent": 17.4, "vCPU_hours": 2.0, "longest_run": "Our DFT code, revPBE single point with band energies (64 atoms, 8 k-points, bands at 38 k-points): 2.1 min on 16 vCPUs (AMD EPYC)"}, {"method": "RPBE", "program": "our DFT code", "values": {"volume": 31.33, "a": 6.064, "b": 26.311, "c": 12.569}, "minus_measured": {"volume": 5.2, "a": 0.234, "b": 2.041, "c": 0.749}, "volume_above_measured_percent": 19.9, "vCPU_hours": 1.6, "longest_run": "Our DFT code, RPBE single point with band energies (64 atoms, 6 k-points, bands at 36 k-points): 86 s on 16 vCPUs (AMD EPYC)"}], "GGAs with dispersion forces": [{"method": "BEEF-vdW", "program": "VASP 6.6.1", "values": {"volume": 28.3, "a": 5.978, "b": 24.88, "c": 12.177}, "minus_measured": {"volume": 2.17, "a": 0.148, "b": 0.61, "c": 0.357}, "volume_above_measured_percent": 8.3}, {"method": "optB86b-vdW", "program": "VASP 6.6.1", "values": {"volume": 25.92, "a": 5.817, "b": 24.12, "c": 11.822}, "minus_measured": {"volume": -0.21, "a": -0.013, "b": -0.15, "c": 0.002}, "volume_above_measured_percent": -0.8}, {"method": "optB88-vdW", "program": "VASP 6.6.1", "values": {"volume": 26.33, "a": 5.86, "b": 24.225, "c": 11.87}, "minus_measured": {"volume": 0.2, "a": 0.03, "b": -0.045, "c": 0.05}, "volume_above_measured_percent": 0.8}, {"method": "PBE+D3", "program": "our DFT code", "values": {"volume": 24.89, "a": 5.747, "b": 23.784, "c": 11.653}, "minus_measured": {"volume": -1.24, "a": -0.083, "b": -0.486, "c": -0.167}, "volume_above_measured_percent": -4.8, "vCPU_hours": 1.5, "longest_run": "Our DFT code, PBE+D3 single point with band energies (64 atoms, 8 k-points, bands at 45 k-points): 93 s on 16 vCPUs (AMD EPYC)"}, {"method": "rev-vdW-DF2", "program": "VASP 6.6.1", "values": {"volume": 26.05, "a": 5.827, "b": 24.171, "c": 11.836}, "minus_measured": {"volume": -0.08, "a": -0.003, "b": -0.099, "c": 0.016}, "volume_above_measured_percent": -0.3}, {"method": "revPBE+D3", "program": "our DFT code", "caution": "Some of these results are doubtful; see the notes after them.", "values": {"volume": 23.63, "a": 5.696, "b": 23.457, "c": 11.318}, "minus_measured": {"volume": -2.5, "a": -0.134, "b": -0.813, "c": -0.502}, "volume_above_measured_percent": -9.6, "vCPU_hours": 2.5, "longest_run": "Our DFT code, revPBE+D3 relaxation (64 atoms, 8 k-points, 13 steps): 3.5 min on 16 vCPUs (Intel Xeon)", "notes_on_the_results": {"notes": ["Its relaxation moved far from the starting structure, so its bonding may differ from the real crystal's."]}}, {"method": "rVV10", "program": "VASP 6.6.1", "values": {"volume": 26.49, "a": 5.896, "b": 24.253, "c": 11.858}, "minus_measured": {"volume": 0.36, "a": 0.066, "b": -0.017, "c": 0.038}, "volume_above_measured_percent": 1.4}, {"method": "vdW-DF-cx", "program": "VASP 6.6.1", "values": {"volume": 25.86, "a": 5.798, "b": 24.148, "c": 11.821}, "minus_measured": {"volume": -0.27, "a": -0.032, "b": -0.122, "c": 0.001}, "volume_above_measured_percent": -1.0}, {"method": "vdW-DF2", "program": "VASP 6.6.1", "values": {"volume": 28.98, "a": 6.083, "b": 24.974, "c": 12.21}, "minus_measured": {"volume": 2.85, "a": 0.253, "b": 0.704, "c": 0.39}, "volume_above_measured_percent": 10.9}, {"method": "vdW-DF3-opt2", "program": "VASP 6.6.1", "values": {"volume": 25.69, "a": 5.805, "b": 24.035, "c": 11.786}, "minus_measured": {"volume": -0.44, "a": -0.025, "b": -0.235, "c": -0.034}, "volume_above_measured_percent": -1.7}], "meta-GGAs": [{"method": "LAK", "program": "VASP 6.6.1", "values": {"volume": 27.52, "a": 5.952, "b": 24.543, "c": 12.059}, "minus_measured": {"volume": 1.39, "a": 0.122, "b": 0.273, "c": 0.239}, "volume_above_measured_percent": 5.3}, {"method": "MS2", "program": "VASP 6.6.1", "values": {"volume": 26.46, "a": 5.813, "b": 24.371, "c": 11.954}, "minus_measured": {"volume": 0.33, "a": -0.017, "b": 0.101, "c": 0.134}, "volume_above_measured_percent": 1.3}, {"method": "OFR2", "program": "VASP 6.6.1", "values": {"volume": 25.5, "a": 5.779, "b": 23.991, "c": 11.769}, "minus_measured": {"volume": -0.63, "a": -0.051, "b": -0.279, "c": -0.051}, "volume_above_measured_percent": -2.4}, {"method": "revTPSS", "program": "VASP 6.6.1", "values": {"volume": 26.74, "a": 5.838, "b": 24.448, "c": 11.991}, "minus_measured": {"volume": 0.61, "a": 0.008, "b": 0.178, "c": 0.171}, "volume_above_measured_percent": 2.3}, {"method": "r²SCAN", "program": "our DFT code", "values": {"volume": 26.84, "a": 5.86, "b": 24.466, "c": 11.983}, "minus_measured": {"volume": 0.71, "a": 0.03, "b": 0.196, "c": 0.163}, "volume_above_measured_percent": 2.7, "vCPU_hours": 2.9, "longest_run": "Our DFT code, r²SCAN relaxation (64 atoms, 8 k-points, 8 steps): 3.4 min on 16 vCPUs (Intel Xeon)"}, {"method": "r²SCAN", "program": "VASP 6.6.1", "values": {"volume": 26.74, "a": 5.868, "b": 24.379, "c": 11.962}, "minus_measured": {"volume": 0.61, "a": 0.038, "b": 0.109, "c": 0.142}, "volume_above_measured_percent": 2.3}, {"method": "r²SCAN+D3", "program": "our DFT code", "values": {"volume": 25.63, "a": 5.8, "b": 23.989, "c": 11.788}, "minus_measured": {"volume": -0.5, "a": -0.03, "b": -0.281, "c": -0.032}, "volume_above_measured_percent": -1.9, "vCPU_hours": 2.2, "longest_run": "Our DFT code, r²SCAN+D3 single point (64 atoms, 8 k-points, spin-polarised): 2.1 min on 16 vCPUs (Intel Xeon)"}, {"method": "r²SCAN+D4", "program": "our DFT code", "values": {"volume": 26.1, "a": 5.825, "b": 24.172, "c": 11.862}, "minus_measured": {"volume": -0.03, "a": -0.005, "b": -0.098, "c": 0.042}, "volume_above_measured_percent": -0.1, "vCPU_hours": 1.6, "longest_run": "Our DFT code, r²SCAN+D4 single point with band energies (64 atoms, 8 k-points, bands at 44 k-points): 2.0 min on 16 vCPUs (AMD EPYC)"}, {"method": "r²SCAN+rVV10", "program": "our DFT code", "values": {"volume": 25.79, "a": 5.81, "b": 24.042, "c": 11.817}, "minus_measured": {"volume": -0.34, "a": -0.02, "b": -0.228, "c": -0.003}, "volume_above_measured_percent": -1.3, "vCPU_hours": 2.7, "longest_run": "Our DFT code, r²SCAN+rVV10 single point (64 atoms, 30 k-points): 3.2 min on 16 vCPUs (Intel Xeon)"}, {"method": "r²SCAN-L", "program": "VASP 6.6.1", "values": {"volume": 26.62, "a": 5.87, "b": 24.299, "c": 11.942}, "minus_measured": {"volume": 0.49, "a": 0.04, "b": 0.029, "c": 0.122}, "volume_above_measured_percent": 1.8}, {"method": "SCAN", "program": "VASP 6.6.1", "values": {"volume": 26.29, "a": 5.836, "b": 24.241, "c": 11.893}, "minus_measured": {"volume": 0.16, "a": 0.006, "b": -0.029, "c": 0.073}, "volume_above_measured_percent": 0.6}], "hybrid functionals": [{"method": "B3LYP", "program": "our DFT code", "values": {"volume": 29.46, "a": 6.005, "b": 25.51, "c": 12.308}, "minus_measured": {"volume": 3.33, "a": 0.175, "b": 1.24, "c": 0.488}, "volume_above_measured_percent": 12.7, "vCPU_hours": 16, "longest_run": "Our DFT code, r²SCAN relaxation (64 atoms, 48 k-points, 10 steps): 11 min on 16 vCPUs (Intel Xeon)"}, {"method": "HSE06", "program": "our DFT code", "values": {"volume": 27.55, "a": 5.863, "b": 24.845, "c": 12.106}, "minus_measured": {"volume": 1.42, "a": 0.033, "b": 0.575, "c": 0.286}, "volume_above_measured_percent": 5.4, "vCPU_hours": 8.2, "longest_run": "Our DFT code, HSE06 relaxation (64 atoms, 3 k-points, 7 steps): 4.0 min on 32 vCPUs (AMD EPYC)"}, {"method": "HSE06+D3", "program": "our DFT code", "values": {"volume": 23.57, "a": 5.666, "b": 23.464, "c": 11.347}, "minus_measured": {"volume": -2.56, "a": -0.164, "b": -0.806, "c": -0.473}, "volume_above_measured_percent": -9.8, "vCPU_hours": 10.0, "longest_run": "Our DFT code, r²SCAN+rVV10 relaxation (64 atoms, 48 k-points, 10 steps): 4.2 min on 16 vCPUs (AMD EPYC)"}, {"method": "HSEsol", "program": "our DFT code", "values": {"volume": 25.98, "a": 5.763, "b": 24.201, "c": 11.923}, "minus_measured": {"volume": -0.15, "a": -0.067, "b": -0.069, "c": 0.103}, "volume_above_measured_percent": -0.6, "vCPU_hours": 49, "longest_run": "Our DFT code, HSEsol relaxation (64 atoms, 3 k-points, 6 steps): 38 min on 32 vCPUs (AMD EPYC)"}, {"method": "PBE0", "program": "our DFT code", "values": {"volume": 27.47, "a": 5.864, "b": 24.8, "c": 12.09}, "minus_measured": {"volume": 1.34, "a": 0.034, "b": 0.53, "c": 0.27}, "volume_above_measured_percent": 5.1, "vCPU_hours": 9.9, "longest_run": "Our DFT code, r²SCAN relaxation (64 atoms, 48 k-points, 7 steps): 3.7 min on 16 vCPUs (AMD EPYC)"}, {"method": "r²SCAN0", "program": "our DFT code", "values": {"volume": 26.75, "a": 5.853, "b": 24.47, "c": 11.956}, "minus_measured": {"volume": 0.62, "a": 0.023, "b": 0.2, "c": 0.136}, "volume_above_measured_percent": 2.4, "vCPU_hours": 10, "longest_run": "Our DFT code, r²SCAN relaxation (64 atoms, 48 k-points, 8 steps): 5.0 min on 16 vCPUs (Intel Xeon)"}, {"method": "r²SCANh", "program": "our DFT code", "values": {"volume": 26.84, "a": 5.866, "b": 24.452, "c": 11.976}, "minus_measured": {"volume": 0.71, "a": 0.036, "b": 0.182, "c": 0.156}, "volume_above_measured_percent": 2.7, "vCPU_hours": 9.6, "longest_run": "Our DFT code, r²SCANh relaxation (64 atoms, 3 k-points, 6 steps): 4.5 min on 32 vCPUs (AMD EPYC)"}]}, "without_a_value": [{"methods": ["HSE06 in VASP"], "why": "It gave no result. The cell is over our size limit for HSE06 in VASP, which counts its volume, electrons and k-points."}, {"methods": ["r²SCAN in ABINIT"], "why": "It gave no result. Our own script stopped ABINIT's run of band energies, because its log had been silent for 30 minutes. But ABINIT logs only the first k-point of such a run, so it was probably still working. That is listed as an error, though the stop was ours."}]}